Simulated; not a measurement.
{"formula": "GeS", "space_group": "Pnma", "property": "permittivity and refractive index", "units": {}, "notes": ["A static permittivity can change greatly with temperature where a phonon is soft.", "The starting structure is a measured one from the Crystallography Open Database, with 8 atoms in the primitive cell.", "A method without structure_from relaxed the crystal itself. Its time sums all of its runs on this crystal, with any search of magnetic orders. A method with structure_from starts from that ground state, whose runs its time leaves out, and so does one with relaxed_again_from, which then relaxes the crystal by its own method. Runs on elements and free atoms, which many crystals share, are mostly left out too. Machines differ, so like runs' times can differ severalfold. K-points are counted before symmetry."], "notes_on_several_methods": [{"methods": ["B3LYP", "HSE06", "HSE06+D3", "HSEsol", "PBE0", "r²SCAN0", "r²SCANh"], "note": "The force constants come from a coarser k-mesh than usual, and are corrected by the change that r²SCAN shows between the two."}], "caution": "Some of these results are doubtful; see the notes after them.", "measured": [{"quantity": "static permittivity along c", "value": 25.1, "conditions": "along c, on a bulk crystal", "source": "quoted by Jadczak et al., The Journal of Physical Chemistry Letters, 2023", "remark": "In this crystal's measurements, a, b and c should be those of about 10.47, 3.64 and 4.30 Å. They haven't been renamed to suit the calculated cell, which may name its axes otherwise, as may the papers."}, {"quantity": "electronic permittivity along c", "value": 14.8, "conditions": "along c, on a bulk crystal", "source": "quoted by Jadczak et al., The Journal of Physical Chemistry Letters, 2023", "remark": "In this crystal's measurements, a, b and c should be those of about 10.47, 3.64 and 4.30 Å. They haven't been renamed to suit the calculated cell, which may name its axes otherwise, as may the papers."}], "calculated": {"the local density approximation": [{"method": "LDA", "program": "our DFT code", "structure_from": "LDA", "calculation": "the dielectric response", "caution": "Some of these results are doubtful; see the notes after them.", "values": {"static permittivity along c": 26.7, "electronic permittivity along c": 16.3}, "minus_measured": {"static permittivity along c": 1.6, "electronic permittivity along c": 1.5}, "vCPU_hours": 1.2, "longest_run": "Our DFT code, LDA DFPT Γ-point phonons, permittivity and Born charges with their ground state (8 atoms, 168 k-points, 2,560-point k-mesh for the field's response in a reduced basis): 4.5 min on 16 vCPUs (Intel Xeon)", "notes_on_the_results": {"notes": ["In LDA, whose gaps are usually too narrow, the least direct gap is only 1.03 eV, so the index and the figures that follow from it may be too large."]}}], "GGAs": [{"method": "BLYP", "program": "our DFT code", "structure_from": "BLYP", "calculation": "the dielectric response", "caution": "Some of these results are doubtful; see the notes after them.", "values": {"static permittivity along c": 6.73, "electronic permittivity along c": 4.3}, "minus_measured": {"static permittivity along c": -18.37, "electronic permittivity along c": -10.5}, "vCPU_hours": 0.34, "longest_run": "Our DFT code, BLYP DFPT Γ-point phonons, permittivity and Born charges with their ground state (8 atoms, 36 k-points, 144-point k-mesh for the field's response in a reduced basis, cell with vacuum): 77 s on 16 vCPUs (Intel Xeon)", "notes_on_the_results": {"notes": ["Its relaxation moved far from the starting structure, so its bonding may differ from the real crystal's."]}}, {"method": "PBE", "program": "our DFT code", "structure_from": "PBE", "calculation": "the dielectric response", "caution": "Some of these results are doubtful; see the notes after them.", "values": {"static permittivity along c": 18.0, "electronic permittivity along c": 11.0}, "minus_measured": {"static permittivity along c": -7.1, "electronic permittivity along c": -3.8}, "vCPU_hours": 0.42, "longest_run": "Our DFT code, PBE DFPT Γ-point phonons, permittivity and Born charges with their ground state (8 atoms, 120 k-points, 288-point k-mesh for the field's response in a reduced basis): 95 s on 16 vCPUs (AMD EPYC)", "notes_on_the_results": {"notes": ["In PBE, whose gaps are usually too narrow, the least direct gap is only 1.24 eV, so the index and the figures that follow from it may be too large."]}}, {"method": "PBEsol", "program": "our DFT code", "structure_from": "PBEsol", "calculation": "the dielectric response", "caution": "Some of these results are doubtful; see the notes after them.", "values": {"static permittivity along c": 25.5, "electronic permittivity along c": 15.3}, "minus_measured": {"static permittivity along c": 0.4, "electronic permittivity along c": 0.5}, "vCPU_hours": 0.81, "longest_run": "Our DFT code, PBEsol DFPT Γ-point phonons, permittivity and Born charges with their ground state (8 atoms, 168 k-points, 2,304-point k-mesh for the field's response in a reduced basis): 3.0 min on 16 vCPUs (Intel Xeon)", "notes_on_the_results": {"notes": ["In PBEsol, whose gaps are usually too narrow, the least direct gap is only 1.06 eV, so the index and the figures that follow from it may be too large."]}}, {"method": "PBEsol, on the structure from r²SCAN+rVV10", "program": "our DFT code", "structure_from": "r²SCAN+rVV10", "calculation": "the electrons' response", "values": {"electronic permittivity along c": 11.9}, "minus_measured": {"electronic permittivity along c": -2.9}, "vCPU_hours": 0.62, "longest_run": "Our DFT code, PBEsol DFPT permittivity and Born charges with their ground state (8 atoms, 120 k-points, 288-point k-mesh for the field's response in a reduced basis): 2.3 min on 16 vCPUs (Intel Xeon)"}, {"method": "revPBE", "program": "our DFT code", "structure_from": "revPBE", "calculation": "the dielectric response", "caution": "Some of these results are doubtful; see the notes after them.", "values": {"static permittivity along c": 8.93, "electronic permittivity along c": 5.74}, "minus_measured": {"static permittivity along c": -16.17, "electronic permittivity along c": -9.06}, "vCPU_hours": 0.55, "longest_run": "Our DFT code, revPBE DFPT Γ-point phonons, permittivity and Born charges with their ground state (8 atoms, 48 k-points, 96-point k-mesh for the field's response in a reduced basis): 2.0 min on 16 vCPUs (Intel Xeon)", "notes_on_the_results": {"notes": ["Its relaxation moved far from the starting structure, so its bonding may differ from the real crystal's."]}}, {"method": "RPBE", "program": "our DFT code", "structure_from": "RPBE", "calculation": "the dielectric response", "caution": "Some of these results are doubtful; see the notes after them.", "values": {"static permittivity along c": 9.44, "electronic permittivity along c": 5.97}, "minus_measured": {"static permittivity along c": -15.66, "electronic permittivity along c": -8.83}, "vCPU_hours": 0.56, "longest_run": "Our DFT code, RPBE DFPT Γ-point phonons, permittivity and Born charges with their ground state (8 atoms, 60 k-points, 240-point k-mesh for the field's response in a reduced basis): 2.1 min on 16 vCPUs (Intel Xeon)", "notes_on_the_results": {"notes": ["Its relaxation moved far from the starting structure, so its bonding may differ from the real crystal's."]}}], "GGAs with dispersion forces": [{"method": "PBE+D3", "program": "our DFT code", "structure_from": "PBE+D3", "calculation": "the dielectric response", "caution": "Some of these results are doubtful; see the notes after them.", "values": {"static permittivity along c": 19.7, "electronic permittivity along c": 11.9}, "minus_measured": {"static permittivity along c": -5.4, "electronic permittivity along c": -2.9}, "vCPU_hours": 0.61, "longest_run": "Our DFT code, PBE+D3 DFPT Γ-point phonons, permittivity and Born charges with their ground state (8 atoms, 120 k-points, 288-point k-mesh for the field's response in a reduced basis): 2.3 min on 16 vCPUs (AMD EPYC)", "notes_on_the_results": {"notes": ["In PBE+D3, whose gaps are usually too narrow, the least direct gap is only 1.27 eV, so the index and the figures that follow from it may be too large."]}}, {"method": "revPBE+D3", "program": "our DFT code", "structure_from": "revPBE+D3", "calculation": "the dielectric response", "caution": "Some of these results are doubtful; see the notes after them.", "values": {"static permittivity along c": 19.4, "electronic permittivity along c": 11.7}, "minus_measured": {"static permittivity along c": -5.7, "electronic permittivity along c": -3.1}, "vCPU_hours": 0.33, "longest_run": "Our DFT code, revPBE+D3 DFPT Γ-point phonons, permittivity and Born charges with their ground state (8 atoms, 120 k-points, 288-point k-mesh for the field's response in a reduced basis): 75 s on 16 vCPUs (Intel Xeon)", "notes_on_the_results": {"notes": ["In revPBE+D3, whose gaps are usually too narrow, the least direct gap is only 1.32 eV, so the index and the figures that follow from it may be too large."]}}], "meta-GGAs": [{"method": "r²SCAN", "program": "our DFT code", "structure_from": "r²SCAN+rVV10", "calculation": "the dielectric response", "caution": "Some of these results are doubtful; see the notes after them.", "values": {"electronic permittivity along c": 10.2}, "minus_measured": {"electronic permittivity along c": -4.6}, "vCPU_hours": 1.5, "longest_run": "Our DFT code, r²SCAN DFPT permittivity and Born charges with their ground state (8 atoms, 120 k-points, 288-point k-mesh for the field's response in a reduced basis, 1,024-point k-mesh for the sum of the electric susceptibility): 4.6 min on 16 vCPUs (Intel Xeon)", "time_is_shared_with": ["r²SCAN+rVV10"], "notes_on_the_results": {"notes": ["In r²SCAN, whose gaps are usually too narrow, the least direct gap is only 1.29 eV, so the index and the figures that follow from it may be too large."]}}, {"method": "r²SCAN", "program": "our DFT code", "structure_from": "r²SCAN", "calculation": "the dielectric response", "caution": "Some of these results are doubtful; see the notes after them.", "values": {"static permittivity along c": 14.7, "electronic permittivity along c": 9.22}, "minus_measured": {"static permittivity along c": -10.4, "electronic permittivity along c": -5.58}, "vCPU_hours": 0.56, "longest_run": "Our DFT code, r²SCAN DFPT Γ-point phonons, permittivity and Born charges with their ground state (8 atoms, 120 k-points, 288-point k-mesh for the field's response in a reduced basis): 2.1 min on 16 vCPUs (AMD EPYC)", "notes_on_the_results": {"notes": ["In r²SCAN, whose gaps are usually too narrow, the least direct gap is only 1.36 eV, so the index and the figures that follow from it may be too large."]}}, {"method": "r²SCAN", "program": "our DFT code", "structure_from": "r²SCAN+D4", "calculation": "the dielectric response", "caution": "Some of these results are doubtful; see the notes after them.", "values": {"electronic permittivity along c": 9.95}, "minus_measured": {"electronic permittivity along c": -4.85}, "vCPU_hours": 1.5, "longest_run": "Our DFT code, r²SCAN DFPT permittivity and Born charges with their ground state (8 atoms, 120 k-points, 288-point k-mesh for the field's response in a reduced basis): 4.5 min on 16 vCPUs (Intel Xeon)", "time_is_shared_with": ["r²SCAN+D4"], "notes_on_the_results": {"notes": ["In r²SCAN, whose gaps are usually too narrow, the least direct gap is only 1.32 eV, so the index and the figures that follow from it may be too large."]}}, {"method": "r²SCAN+D3", "program": "our DFT code", "structure_from": "r²SCAN+D3", "calculation": "the dielectric response", "caution": "Some of these results are doubtful; see the notes after them.", "values": {"static permittivity along c": 15.5, "electronic permittivity along c": 9.69}, "minus_measured": {"static permittivity along c": -9.6, "electronic permittivity along c": -5.11}, "vCPU_hours": 0.77, "longest_run": "Our DFT code, r²SCAN+D3 DFPT Γ-point phonons, permittivity and Born charges with their ground state (8 atoms, 120 k-points, 288-point k-mesh for the field's response in a reduced basis): 2.9 min on 16 vCPUs (Intel Xeon)", "notes_on_the_results": {"notes": ["In r²SCAN+D3, whose gaps are usually too narrow, the least direct gap is only 1.36 eV, so the index and the figures that follow from it may be too large."]}}, {"method": "r²SCAN+D4", "program": "our DFT code", "structure_from": "r²SCAN+D4", "calculation": "the dielectric response", "caution": "Some of these results are doubtful; see the notes after them.", "values": {"static permittivity along c": 15.9}, "minus_measured": {"static permittivity along c": -9.2}, "vCPU_hours": 1.5, "longest_run": "Our DFT code, r²SCAN DFPT permittivity and Born charges with their ground state (8 atoms, 120 k-points, 288-point k-mesh for the field's response in a reduced basis): 4.5 min on 16 vCPUs (Intel Xeon)", "time_is_shared_with": ["r²SCAN"], "notes_on_the_results": {"notes": ["In r²SCAN, whose gaps are usually too narrow, the least direct gap is only 1.32 eV, so the index and the figures that follow from it may be too large."]}}, {"method": "r²SCAN+rVV10", "program": "our DFT code", "structure_from": "r²SCAN+rVV10", "calculation": "the dielectric response", "caution": "Some of these results are doubtful; see the notes after them.", "values": {"static permittivity along c": 16.4}, "minus_measured": {"static permittivity along c": -8.7}, "vCPU_hours": 1.5, "longest_run": "Our DFT code, r²SCAN DFPT permittivity and Born charges with their ground state (8 atoms, 120 k-points, 288-point k-mesh for the field's response in a reduced basis, 1,024-point k-mesh for the sum of the electric susceptibility): 4.6 min on 16 vCPUs (Intel Xeon)", "time_is_shared_with": ["r²SCAN"], "notes_on_the_results": {"notes": ["In r²SCAN, whose gaps are usually too narrow, the least direct gap is only 1.29 eV, so the index and the figures that follow from it may be too large."]}}, {"method": "r²SCAN+rVV10", "program": "VASP 6.6.1", "structure_from": "r²SCAN+rVV10", "calculation": "the dielectric response", "notes": ["VASP calculated the response to a field from finite fields, and the vibrations at Γ from displacements in r²SCAN+rVV10, for the crystal as our DFT code relaxed it."], "values": {"static permittivity along c": 16.3, "electronic permittivity along c": 10.3}, "minus_measured": {"static permittivity along c": -8.8, "electronic permittivity along c": -4.5}}, {"method": "r²SCAN+rVV10 with independent particles and r²SCAN+rVV10's gap", "program": "our DFT code", "structure_from": "r²SCAN+rVV10", "calculation": "an absorption spectrum", "qualified_as": {"electronic permittivity": "a mean over directions"}, "values": {"electronic permittivity": 11.3}, "vCPU_hours": 0.12, "longest_run": "Our DFT code, r²SCAN+rVV10 single point with independent-particle optics (8 atoms, 100 k-points, 33 empty bands): 1.7 min on 4 vCPUs (Intel Xeon)"}, {"method": "r²SCAN, on the structure from r²SCAN+rVV10", "program": "our DFT code", "structure_from": "r²SCAN+rVV10", "calculation": "the electrons' response", "values": {"electronic permittivity along c": 10.2}, "minus_measured": {"electronic permittivity along c": -4.6}, "vCPU_hours": 1.2, "longest_run": "Our DFT code, r²SCAN DFPT permittivity and Born charges with their ground state (8 atoms, 120 k-points, 288-point k-mesh for the field's response in a reduced basis): 4.6 min on 16 vCPUs (Intel Xeon)"}], "hybrid functionals": [{"method": "B3LYP", "program": "our DFT code", "structure_from": "B3LYP", "calculation": "the dielectric response", "caution": "Some of these results are doubtful; see the notes after them.", "values": {"static permittivity along c": 10.8, "electronic permittivity along c": 6.42}, "minus_measured": {"static permittivity along c": -14.3, "electronic permittivity along c": -8.38}, "vCPU_hours": 5.5, "longest_run": "Our DFT code, B3LYP DFPT permittivity and Born charges with their ground state (8 atoms, 24 k-points): 9.4 min on 16 vCPUs (Intel Xeon)"}, {"method": "HSE06", "program": "our DFT code", "structure_from": "HSE06", "calculation": "the dielectric response", "caution": "Some of these results are doubtful; see the notes after them.", "values": {"static permittivity along c": 15.1, "electronic permittivity along c": 9.07}, "minus_measured": {"static permittivity along c": -10.0, "electronic permittivity along c": -5.73}, "vCPU_hours": 7.0, "longest_run": "Our DFT code, HSE06 DFPT permittivity and Born charges with their ground state (8 atoms, 60 k-points): 19 min on 16 vCPUs (AMD EPYC)"}, {"method": "HSE06+D3", "program": "our DFT code", "structure_from": "HSE06+D3", "calculation": "the dielectric response", "caution": "Some of these results are doubtful; see the notes after them.", "values": {"static permittivity along c": 16.1, "electronic permittivity along c": 9.66}, "minus_measured": {"static permittivity along c": -9.0, "electronic permittivity along c": -5.14}, "vCPU_hours": 21, "longest_run": "Our DFT code, HSE06 DFPT permittivity and Born charges with their ground state (8 atoms, 216 k-points): 24 min on 32 vCPUs (Intel Xeon)"}, {"method": "HSE06, on the structure from r²SCAN+rVV10", "program": "our DFT code", "structure_from": "r²SCAN+rVV10", "calculation": "the electrons' response", "caution": "Some of these results are doubtful; see the notes after them.", "values": {"electronic permittivity along c": 9.77}, "minus_measured": {"electronic permittivity along c": -5.03}, "vCPU_hours": 16, "longest_run": "Our DFT code, HSE06 DFPT permittivity and Born charges with their ground state (8 atoms, 60 k-points): 26 min on 16 vCPUs (Intel Xeon)"}, {"method": "HSEsol", "program": "our DFT code", "structure_from": "HSEsol", "calculation": "the dielectric response", "caution": "Some of these results are doubtful; see the notes after them.", "values": {"static permittivity along c": 18.3, "electronic permittivity along c": 11.0}, "minus_measured": {"static permittivity along c": -6.8, "electronic permittivity along c": -3.8}, "vCPU_hours": 17, "longest_run": "Our DFT code, HSEsol DFPT permittivity and Born charges with their ground state (8 atoms, 60 k-points): 17 min on 16 vCPUs (Intel Xeon)"}, {"method": "PBE0", "program": "our DFT code", "structure_from": "PBE0", "calculation": "the dielectric response", "values": {"static permittivity along c": 14.6, "electronic permittivity along c": 8.71}, "minus_measured": {"static permittivity along c": -10.5, "electronic permittivity along c": -6.09}, "vCPU_hours": 11, "longest_run": "Our DFT code, PBE0 DFPT permittivity and Born charges with their ground state (8 atoms, 48 k-points): 14 min on 16 vCPUs (Intel Xeon)"}, {"method": "r²SCAN+rVV10 with independent particles and HSE06's gap", "program": "our DFT code", "structure_from": "r²SCAN+rVV10", "calculation": "an absorption spectrum", "qualified_as": {"electronic permittivity": "a mean over directions"}, "values": {"electronic permittivity": 10.3}, "vCPU_hours": 0.56, "longest_run": "Our DFT code, r²SCAN+rVV10 single point with independent-particle optics (8 atoms, 100 k-points, 33 empty bands): 1.9 min on 4 vCPUs (Intel Xeon)"}, {"method": "r²SCAN0", "program": "our DFT code", "structure_from": "r²SCAN0", "calculation": "the dielectric response", "values": {"static permittivity along c": 13.0, "electronic permittivity along c": 7.95}, "minus_measured": {"static permittivity along c": -12.1, "electronic permittivity along c": -6.85}, "vCPU_hours": 17, "longest_run": "Our DFT code, r²SCAN0 DFPT permittivity and Born charges with their ground state (8 atoms, 216 k-points): 23 min on 32 vCPUs (Intel Xeon)"}, {"method": "r²SCANh", "program": "our DFT code", "structure_from": "r²SCANh", "calculation": "the dielectric response", "values": {"static permittivity along c": 13.8, "electronic permittivity along c": 8.57}, "minus_measured": {"static permittivity along c": -11.3, "electronic permittivity along c": -6.23}, "vCPU_hours": 14, "longest_run": "Our DFT code, r²SCANh DFPT Γ-point phonons with their ground state (8 atoms, 36 k-points): 15 min on 16 vCPUs (Intel Xeon)"}], "GW and the Bethe–Salpeter equation": [{"method": "r²SCAN+rVV10 with independent particles and G₀W₀'s gap", "program": "our DFT code", "structure_from": "r²SCAN+rVV10", "calculation": "an absorption spectrum", "qualified_as": {"electronic permittivity": "a mean over directions"}, "values": {"electronic permittivity": 10.1}, "vCPU_hours": 5.7, "longest_run": "Our DFT code, G₀W₀@r²SCAN quasiparticle energies with their ground state (8 atoms, 64 k-points, 423 bands, 100 eV screening cutoff): 8.8 min on 16 vCPUs (Intel Xeon)"}]}, "notes_on_the_results": {"notes_on_several_methods": [{"methods": ["BLYP", "revPBE", "RPBE", "B3LYP"], "note": "The lowest frequency is too near zero to tell whether the crystal would distort, since for such a vibration a real one under 20 cm⁻¹ can't be told from an imaginary one."}, {"methods": ["BLYP", "revPBE", "RPBE", "B3LYP"], "note": "Its layers, chains or molecules are all but unbound in this functional, so its volume probably depends on where the relaxation stopped."}, {"methods": ["PBE", "PBE+D3", "revPBE+D3", "r²SCAN in our DFT code, on the structure from r²SCAN", "r²SCAN+D3"], "note": "The k-mesh may be coarse for the vibrations. It wasn't refined further, since a small error in their forces would change the static permittivity by under 4%."}, {"methods": ["PBE+D3", "revPBE+D3", "r²SCAN+D3", "HSE06+D3"], "note": "D3's coefficients change steeply with this crystal's size, which may have given it a false cell, energy, modulus or magnetic order."}, {"methods": ["B3LYP", "HSE06", "HSE06+D3", "HSE06, on the structure from r²SCAN+rVV10", "HSEsol"], "note": "The field's k-mesh was a little too coarse. So the response is corrected by two thirds of the change that r²SCAN shows from that mesh to a converged one, since HSE06's electronic permittivity changed by about that share in our tests."}]}}